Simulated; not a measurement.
{"formula": "TiS2", "space_group": "P-3m1", "property": "cell", "units": {"volume": "Å³ per atom", "a": "Å", "c": "Å"}, "notes": ["The measured volume is a single paper's, mostly at room temperature, and other papers' can differ from it by 1 or 2%.", "A calculated cell leaves out zero-point and thermal expansion, unless its method names them.", "The starting structure is a measured one from the Crystallography Open Database, with 3 atoms in the primitive cell.", "A method without structure_from relaxed the crystal itself. Its time sums all of its runs on this crystal, with any search of magnetic orders. A method with structure_from starts from that ground state, whose runs its time leaves out, and so does one with relaxed_again_from, which then relaxes the crystal by its own method. Runs on elements and free atoms, which many crystals share, are mostly left out too. Machines differ, so like runs' times can differ severalfold. K-points are counted before symmetry."], "caution": "Some of these results are doubtful; see the notes after them.", "measured": [{"quantity": "volume", "value": 19.14, "conditions": "at an unlisted temperature", "source": "Ehrlich, Zeitschrift für anorganische und allgemeine Chemie 260, 1, 1949; COD 1537865"}, {"quantity": "a", "value": 3.412, "conditions": "at an unlisted temperature", "source": "Ehrlich, Zeitschrift für anorganische und allgemeine Chemie 260, 1, 1949; COD 1537865"}, {"quantity": "c", "value": 5.695, "conditions": "at an unlisted temperature", "source": "Ehrlich, Zeitschrift für anorganische und allgemeine Chemie 260, 1, 1949; COD 1537865"}], "calculated": {"learned potentials": [{"method": "MACE-MPA-0 (a learned potential that was trained on PBE), at its own relaxed structure and not DFT's", "program": "UPET 0.3.1; MACE 0.3.16; ASE 3.30", "calculation": "a look by learned potentials", "notes": ["If its parts are held together only weakly, the volume can be far off, since the energy then changes little with the gaps between them and no potential has dispersion."], "values": {"volume": 20.85}, "minus_measured": {"volume": 1.71}, "vCPU_hours": 0.42, "longest_run": "The learned potentials MACE-MPA-0, PET-MAD, PET-OMat and PET-OMATPES, relaxation in each (32 atoms): 1.9 min on 4 vCPUs (AMD EPYC)", "time_is_shared_with": ["PET-MAD", "PET-OMATPES"]}, {"method": "PET-MAD (a learned potential that was trained on r²SCAN), at its own relaxed structure and not DFT's", "program": "UPET 0.3.1; MACE 0.3.16; ASE 3.30", "calculation": "a look by learned potentials", "notes": ["If its parts are held together only weakly, the volume can be far off, since the energy then changes little with the gaps between them and no potential has dispersion."], "values": {"volume": 20.45}, "minus_measured": {"volume": 1.31}, "vCPU_hours": 0.42, "longest_run": "The learned potentials MACE-MPA-0, PET-MAD, PET-OMat and PET-OMATPES, relaxation in each (32 atoms): 1.9 min on 4 vCPUs (AMD EPYC)", "time_is_shared_with": ["PET-OMATPES", "MACE-MPA-0"]}, {"method": "PET-OMATPES (a learned potential that was trained on r²SCAN), at its own relaxed structure and not DFT's", "program": "UPET 0.3.1; MACE 0.3.16; ASE 3.30", "calculation": "a look by learned potentials", "notes": ["If its parts are held together only weakly, the volume can be far off, since the energy then changes little with the gaps between them and no potential has dispersion."], "values": {"volume": 20.24}, "minus_measured": {"volume": 1.1}, "vCPU_hours": 0.42, "longest_run": "The learned potentials MACE-MPA-0, PET-MAD, PET-OMat and PET-OMATPES, relaxation in each (32 atoms): 1.9 min on 4 vCPUs (AMD EPYC)", "time_is_shared_with": ["PET-MAD", "MACE-MPA-0"]}], "the local density approximation": [{"method": "LDA", "program": "our DFT code", "values": {"volume": 17.26, "a": 3.316, "c": 5.436}, "minus_measured": {"volume": -1.88, "a": -0.096, "c": -0.259}, "volume_above_measured_percent": -9.8, "vCPU_hours": 0.066, "longest_run": "Our DFT code, LDA relaxation (3 atoms, 4,356 k-points, 7 steps): 13 s on 4 vCPUs (AMD EPYC)"}], "GGAs": [{"method": "BLYP", "program": "our DFT code", "caution": "Some of these results are doubtful; see the notes after them.", "values": {"volume": 40.55}, "minus_measured": {"volume": 21.41}, "volume_above_measured_percent": 111.9, "vCPU_hours": 0.088, "longest_run": "Our DFT code, BLYP relaxation, unconverged (3 atoms, 726 k-points, 30 steps): 28 s on 4 vCPUs (AMD EPYC)"}, {"method": "PBE", "program": "VASP 6.6.1", "values": {"volume": 22.09, "a": 3.416, "c": 6.556}, "minus_measured": {"volume": 2.95, "a": 0.004, "c": 0.861}, "volume_above_measured_percent": 15.4}, {"method": "PBE", "program": "our DFT code", "values": {"volume": 22.21, "a": 3.417, "c": 6.589}, "minus_measured": {"volume": 3.07, "a": 0.005, "c": 0.894}, "volume_above_measured_percent": 16.0, "vCPU_hours": 0.058, "longest_run": "Our DFT code, PBE relaxation (3 atoms, 3,610 k-points, 7 steps): 12 s on 4 vCPUs (AMD EPYC)"}, {"method": "PBEsol", "program": "our DFT code", "values": {"volume": 18.28, "a": 3.352, "c": 5.636}, "minus_measured": {"volume": -0.86, "a": -0.06, "c": -0.059}, "volume_above_measured_percent": -4.5, "vCPU_hours": 0.06, "longest_run": "Our DFT code, PBEsol single point with band energies (3 atoms, 972 k-points, bands at 1,510 k-points): 12 s on 4 vCPUs (AMD EPYC)"}, {"method": "PBEsol", "program": "VASP 6.6.1", "values": {"volume": 18.34, "a": 3.353, "c": 5.652}, "minus_measured": {"volume": -0.8, "a": -0.059, "c": -0.043}, "volume_above_measured_percent": -4.2}, {"method": "revPBE", "program": "our DFT code", "caution": "Some of these results are doubtful; see the notes after them.", "values": {"volume": 29.16, "a": 3.448, "c": 8.497}, "minus_measured": {"volume": 10.02, "a": 0.036, "c": 2.802}, "volume_above_measured_percent": 52.4, "vCPU_hours": 0.054, "longest_run": "Our DFT code, revPBE relaxation (3 atoms, 726 k-points, 16 steps): 12 s on 4 vCPUs (AMD EPYC)"}, {"method": "RPBE", "program": "our DFT code", "caution": "Some of these results are doubtful; see the notes after them.", "values": {"volume": 26.59, "a": 3.458, "c": 7.702}, "minus_measured": {"volume": 7.45, "a": 0.046, "c": 2.007}, "volume_above_measured_percent": 38.9, "vCPU_hours": 0.056, "longest_run": "Our DFT code, RPBE relaxation (3 atoms, 726 k-points, 11 steps): 9 s on 4 vCPUs (AMD EPYC)"}], "GGAs with dispersion forces": [{"method": "BEEF-vdW", "program": "VASP 6.6.1", "values": {"volume": 21.18, "a": 3.435, "c": 6.217}, "minus_measured": {"volume": 2.04, "a": 0.023, "c": 0.522}, "volume_above_measured_percent": 10.6}, {"method": "optB86b-vdW", "program": "VASP 6.6.1", "values": {"volume": 18.83, "a": 3.388, "c": 5.682}, "minus_measured": {"volume": -0.31, "a": -0.024, "c": -0.013}, "volume_above_measured_percent": -1.6}, {"method": "optB88-vdW", "program": "VASP 6.6.1", "values": {"volume": 19.34, "a": 3.417, "c": 5.738}, "minus_measured": {"volume": 0.2, "a": 0.005, "c": 0.043}, "volume_above_measured_percent": 1.0}, {"method": "PBE+D3", "program": "our DFT code", "values": {"volume": 18.02, "a": 3.361, "c": 5.526}, "minus_measured": {"volume": -1.12, "a": -0.051, "c": -0.169}, "volume_above_measured_percent": -5.8, "vCPU_hours": 0.067, "longest_run": "Our DFT code, PBE+D3 relaxation (3 atoms, 4,356 k-points, 6 steps): 12 s on 4 vCPUs (AMD EPYC)"}, {"method": "rev-vdW-DF2", "program": "VASP 6.6.1", "values": {"volume": 18.81, "a": 3.391, "c": 5.666}, "minus_measured": {"volume": -0.33, "a": -0.021, "c": -0.029}, "volume_above_measured_percent": -1.7}, {"method": "revPBE+D3", "program": "our DFT code", "values": {"volume": 17.19, "a": 3.333, "c": 5.359}, "minus_measured": {"volume": -1.95, "a": -0.079, "c": -0.336}, "volume_above_measured_percent": -10.2, "vCPU_hours": 0.079, "longest_run": "Our DFT code, revPBE+D3 single point with band energies (3 atoms, 972 k-points, bands at 1,603 k-points): 10 s on 4 vCPUs (AMD EPYC)"}, {"method": "rVV10", "program": "VASP 6.6.1", "values": {"volume": 19.53, "a": 3.442, "c": 5.711}, "minus_measured": {"volume": 0.39, "a": 0.03, "c": 0.016}, "volume_above_measured_percent": 2.0}, {"method": "vdW-DF-cx", "program": "VASP 6.6.1", "values": {"volume": 18.34, "a": 3.366, "c": 5.606}, "minus_measured": {"volume": -0.8, "a": -0.046, "c": -0.089}, "volume_above_measured_percent": -4.2}, {"method": "vdW-DF2", "program": "VASP 6.6.1", "values": {"volume": 21.35, "a": 3.521, "c": 5.968}, "minus_measured": {"volume": 2.21, "a": 0.109, "c": 0.273}, "volume_above_measured_percent": 11.6}, {"method": "vdW-DF3-opt2", "program": "VASP 6.6.1", "values": {"volume": 18.57, "a": 3.383, "c": 5.622}, "minus_measured": {"volume": -0.57, "a": -0.029, "c": -0.073}, "volume_above_measured_percent": -3.0}], "meta-GGAs": [{"method": "LAK", "program": "VASP 6.6.1", "values": {"volume": 20.73, "a": 3.467, "c": 5.974}, "minus_measured": {"volume": 1.59, "a": 0.055, "c": 0.279}, "volume_above_measured_percent": 8.3}, {"method": "MS2", "program": "VASP 6.6.1", "values": {"volume": 20.62, "a": 3.418, "c": 6.114}, "minus_measured": {"volume": 1.48, "a": 0.006, "c": 0.419}, "volume_above_measured_percent": 7.7}, {"method": "OFR2", "program": "VASP 6.6.1", "values": {"volume": 19.34, "a": 3.392, "c": 5.824}, "minus_measured": {"volume": 0.2, "a": -0.02, "c": 0.129}, "volume_above_measured_percent": 1.0}, {"method": "revTPSS", "program": "VASP 6.6.1", "values": {"volume": 19.74, "a": 3.391, "c": 5.947}, "minus_measured": {"volume": 0.6, "a": -0.021, "c": 0.252}, "volume_above_measured_percent": 3.1}, {"method": "r²SCAN", "program": "our DFT code", "values": {"volume": 20.2, "a": 3.426, "c": 5.964}, "minus_measured": {"volume": 1.06, "a": 0.014, "c": 0.269}, "volume_above_measured_percent": 5.6, "vCPU_hours": 0.042, "longest_run": "Our DFT code, r²SCAN relaxation (3 atoms, 375 k-points, 7 steps): 5 s on 4 vCPUs (AMD EPYC)"}, {"method": "r²SCAN", "program": "VASP 6.6.1", "values": {"volume": 20.2, "a": 3.424, "c": 5.969}, "minus_measured": {"volume": 1.06, "a": 0.012, "c": 0.274}, "volume_above_measured_percent": 5.6}, {"method": "r²SCAN", "program": "ABINIT 10.8.3", "values": {"volume": 20.26, "a": 3.431, "c": 5.963}, "minus_measured": {"volume": 1.12, "a": 0.019, "c": 0.268}, "volume_above_measured_percent": 5.9}, {"method": "r²SCAN+D3", "program": "our DFT code", "values": {"volume": 19.06, "a": 3.404, "c": 5.698}, "minus_measured": {"volume": -0.08, "a": -0.008, "c": 0.003}, "volume_above_measured_percent": -0.4, "vCPU_hours": 0.049, "longest_run": "Our DFT code, r²SCAN+D3 relaxation (3 atoms, 375 k-points, 7 steps): 5 s on 4 vCPUs (AMD EPYC)"}, {"method": "r²SCAN+D4", "program": "our DFT code", "values": {"volume": 19.48, "a": 3.414, "c": 5.79}, "minus_measured": {"volume": 0.34, "a": 0.002, "c": 0.095}, "volume_above_measured_percent": 1.8, "vCPU_hours": 0.05, "longest_run": "Our DFT code, r²SCAN+D4 single point (6 atoms, 144 k-points, spin-polarised, light settings): 7 s on 4 vCPUs (Intel Xeon 6975P-C)"}, {"method": "r²SCAN+rVV10", "program": "our DFT code", "values": {"volume": 19.28, "a": 3.411, "c": 5.74}, "minus_measured": {"volume": 0.14, "a": -0.001, "c": 0.045}, "volume_above_measured_percent": 0.7, "vCPU_hours": 0.063, "longest_run": "Our DFT code, r²SCAN+rVV10 single point with band energies (3 atoms, 450 k-points, bands at 20 k-points): 16 s on 4 vCPUs (Intel Xeon)"}, {"method": "r²SCAN-L", "program": "VASP 6.6.1", "values": {"volume": 20.04, "a": 3.42, "c": 5.935}, "minus_measured": {"volume": 0.9, "a": 0.008, "c": 0.24}, "volume_above_measured_percent": 4.7}, {"method": "SCAN", "program": "VASP 6.6.1", "values": {"volume": 19.7, "a": 3.419, "c": 5.836}, "minus_measured": {"volume": 0.56, "a": 0.007, "c": 0.141}, "volume_above_measured_percent": 2.9}], "hybrid functionals": [{"method": "B3LYP", "program": "our DFT code", "caution": "Some of these results are doubtful; see the notes after them.", "values": {"volume": 35.92}, "minus_measured": {"volume": 16.78}, "volume_above_measured_percent": 87.7, "vCPU_hours": 0.74, "longest_run": "Our DFT code, B3LYP relaxation (3 atoms, 196 k-points, 25 steps): 56 s on 16 vCPUs (AMD EPYC)"}, {"method": "HSE06", "program": "our DFT code", "values": {"volume": 21.93, "a": 3.412, "c": 6.523}, "minus_measured": {"volume": 2.79, "a": 0.0, "c": 0.828}, "volume_above_measured_percent": 14.6, "vCPU_hours": 0.44, "longest_run": "Our DFT code, HSE06 relaxation (3 atoms, 196 k-points, 10 steps): 24 s on 16 vCPUs (AMD EPYC)"}, {"method": "HSE06", "program": "VASP 6.6.1", "values": {"volume": 21.84, "a": 3.407, "c": 6.518}, "minus_measured": {"volume": 2.7, "a": -0.005, "c": 0.823}, "volume_above_measured_percent": 14.1}, {"method": "HSE06+D3", "program": "our DFT code", "values": {"volume": 17.89, "a": 3.357, "c": 5.5}, "minus_measured": {"volume": -1.25, "a": -0.055, "c": -0.195}, "volume_above_measured_percent": -6.5, "vCPU_hours": 0.34, "longest_run": "Our DFT code, HSE06+D3 single point (3 atoms, 196 k-points): 12 s on 16 vCPUs (AMD EPYC)"}, {"method": "HSEsol", "program": "our DFT code", "values": {"volume": 19.18, "a": 3.376, "c": 5.83}, "minus_measured": {"volume": 0.04, "a": -0.036, "c": 0.135}, "volume_above_measured_percent": 0.2, "vCPU_hours": 0.81, "longest_run": "Our DFT code, HSEsol relaxation (3 atoms, 196 k-points, 7 steps): 79 s on 16 vCPUs (AMD EPYC)"}, {"method": "PBE0", "program": "our DFT code", "values": {"volume": 22.0, "a": 3.412, "c": 6.548}, "minus_measured": {"volume": 2.86, "a": 0.0, "c": 0.853}, "volume_above_measured_percent": 15.0, "vCPU_hours": 0.52, "longest_run": "Our DFT code, PBE0 relaxation (3 atoms, 196 k-points, 10 steps): 39 s on 16 vCPUs (Intel Xeon)"}, {"method": "r²SCAN0", "program": "our DFT code", "values": {"volume": 20.36, "a": 3.419, "c": 6.033}, "minus_measured": {"volume": 1.22, "a": 0.007, "c": 0.338}, "volume_above_measured_percent": 6.4, "vCPU_hours": 0.29, "longest_run": "Our DFT code, r²SCAN0 single point (3 atoms, 196 k-points, spin-polarised): 12 s on 16 vCPUs (AMD EPYC)"}, {"method": "r²SCANh", "program": "our DFT code", "values": {"volume": 20.28, "a": 3.425, "c": 5.99}, "minus_measured": {"volume": 1.14, "a": 0.013, "c": 0.295}, "volume_above_measured_percent": 6.0, "vCPU_hours": 0.31, "longest_run": "Our DFT code, r²SCANh single point (3 atoms, 196 k-points, spin-polarised): 18 s on 16 vCPUs (AMD EPYC)"}]}, "without_a_value": [{"methods": ["AM05 in VASP"], "why": "It gave no result. The electrons did not reach self-consistency."}], "notes_on_the_results": {"notes_on_several_methods": [{"methods": ["BLYP", "revPBE", "RPBE", "B3LYP"], "note": "Its relaxation moved far from the starting structure, so its bonding may differ from the real crystal's."}, {"methods": ["BLYP", "revPBE", "RPBE", "B3LYP"], "note": "Its layers, chains or molecules are all but unbound in this functional, so its volume probably depends on where the relaxation stopped."}]}}